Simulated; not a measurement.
{"formula": "Ba5Ta4O15", "space_group": "P-3m1", "property": "cell", "units": {"volume": "Å³ per atom", "a": "Å", "c": "Å"}, "notes": ["The measured volume is a single paper's, mostly at room temperature, and other papers' can differ from it by 1 or 2%.", "A calculated cell leaves out zero-point and thermal expansion, unless its method names them.", "The starting structure is a measured one from the Crystallography Open Database, with 24 atoms in the primitive cell.", "A method without structure_from relaxed the crystal itself. Its time sums all of its runs on this crystal, with any search of magnetic orders. A method with structure_from starts from that ground state, whose runs its time leaves out, and so does one with relaxed_again_from, which then relaxes the crystal by its own method. Runs on elements and free atoms, which many crystals share, are mostly left out too. Machines differ, so like runs' times can differ severalfold. K-points are counted before symmetry."], "measured": [{"quantity": "volume", "value": 14.29, "conditions": "at 298 K", "source": "Hojamberdiev et al., Dalton Transactions, 2016; COD 7039792"}, {"quantity": "a", "value": 5.789, "conditions": "at 298 K", "source": "Hojamberdiev et al., Dalton Transactions, 2016; COD 7039792"}, {"quantity": "c", "value": 11.82, "conditions": "at 298 K", "source": "Hojamberdiev et al., Dalton Transactions, 2016; COD 7039792"}], "calculated": {"the local density approximation": [{"method": "LDA", "program": "our DFT code", "values": {"volume": 13.69, "a": 5.712, "c": 11.631}, "minus_measured": {"volume": -0.6, "a": -0.077, "c": -0.189}, "volume_above_measured_percent": -4.2, "vCPU_hours": 0.091, "longest_run": "Our DFT code, LDA single point (24 atoms, 36 k-points, spin-polarised): 30 s on 4 vCPUs (Intel Xeon)"}], "GGAs": [{"method": "AM05", "program": "VASP 6.6.1", "values": {"volume": 14.22, "a": 5.775, "c": 11.813}, "minus_measured": {"volume": -0.07, "a": -0.014, "c": -0.007}, "volume_above_measured_percent": -0.5}, {"method": "BLYP", "program": "our DFT code", "values": {"volume": 15.26, "a": 5.907, "c": 12.118}, "minus_measured": {"volume": 0.97, "a": 0.118, "c": 0.298}, "volume_above_measured_percent": 6.8, "vCPU_hours": 0.092, "longest_run": "Our DFT code, BLYP single point (24 atoms, 36 k-points, spin-polarised): 31 s on 4 vCPUs (Intel Xeon)"}, {"method": "PBE", "program": "VASP 6.6.1", "values": {"volume": 14.72, "a": 5.84, "c": 11.958}, "minus_measured": {"volume": 0.43, "a": 0.051, "c": 0.138}, "volume_above_measured_percent": 3.0}, {"method": "PBE", "program": "our DFT code", "values": {"volume": 14.7, "a": 5.839, "c": 11.953}, "minus_measured": {"volume": 0.41, "a": 0.05, "c": 0.133}, "volume_above_measured_percent": 2.9, "vCPU_hours": 0.078, "longest_run": "Our DFT code, PBE relaxation (24 atoms, 36 k-points, 9 steps): 14 s on 4 vCPUs (AMD EPYC)"}, {"method": "PBEsol", "program": "our DFT code", "values": {"volume": 14.1, "a": 5.763, "c": 11.763}, "minus_measured": {"volume": -0.19, "a": -0.026, "c": -0.057}, "volume_above_measured_percent": -1.4, "vCPU_hours": 0.073, "longest_run": "Our DFT code, PBEsol single point (24 atoms, 196 k-points): 13 s on 4 vCPUs (AMD EPYC)"}, {"method": "PBEsol", "program": "VASP 6.6.1", "values": {"volume": 14.11, "a": 5.765, "c": 11.77}, "minus_measured": {"volume": -0.18, "a": -0.024, "c": -0.05}, "volume_above_measured_percent": -1.3}, {"method": "revPBE", "program": "our DFT code", "values": {"volume": 15.05, "a": 5.879, "c": 12.067}, "minus_measured": {"volume": 0.76, "a": 0.09, "c": 0.247}, "volume_above_measured_percent": 5.3, "vCPU_hours": 0.074, "longest_run": "Our DFT code, revPBE relaxation (24 atoms, 36 k-points, 8 steps): 14 s on 4 vCPUs (AMD EPYC)"}, {"method": "RPBE", "program": "our DFT code", "values": {"volume": 15.18, "a": 5.895, "c": 12.11}, "minus_measured": {"volume": 0.89, "a": 0.106, "c": 0.29}, "volume_above_measured_percent": 6.2, "vCPU_hours": 0.093, "longest_run": "Our DFT code, RPBE single point (24 atoms, 36 k-points, spin-polarised): 32 s on 4 vCPUs (Intel Xeon)"}], "GGAs with dispersion forces": [{"method": "BEEF-vdW", "program": "VASP 6.6.1", "values": {"volume": 14.86, "a": 5.86, "c": 11.991}, "minus_measured": {"volume": 0.57, "a": 0.071, "c": 0.171}, "volume_above_measured_percent": 3.9}, {"method": "optB86b-vdW", "program": "VASP 6.6.1", "values": {"volume": 14.32, "a": 5.796, "c": 11.816}, "minus_measured": {"volume": 0.03, "a": 0.007, "c": -0.004}, "volume_above_measured_percent": 0.2}, {"method": "optB88-vdW", "program": "VASP 6.6.1", "values": {"volume": 14.49, "a": 5.818, "c": 11.866}, "minus_measured": {"volume": 0.2, "a": 0.029, "c": 0.046}, "volume_above_measured_percent": 1.4}, {"method": "PBE+D3", "program": "our DFT code", "values": {"volume": 14.39, "a": 5.802, "c": 11.843}, "minus_measured": {"volume": 0.1, "a": 0.013, "c": 0.023}, "volume_above_measured_percent": 0.6, "vCPU_hours": 0.069, "longest_run": "Our DFT code, PBE+D3 single point (24 atoms, 196 k-points): 13 s on 4 vCPUs (AMD EPYC)"}, {"method": "rev-vdW-DF2", "program": "VASP 6.6.1", "values": {"volume": 14.37, "a": 5.801, "c": 11.831}, "minus_measured": {"volume": 0.08, "a": 0.012, "c": 0.011}, "volume_above_measured_percent": 0.5}, {"method": "revPBE+D3", "program": "our DFT code", "values": {"volume": 14.43, "a": 5.809, "c": 11.854}, "minus_measured": {"volume": 0.14, "a": 0.02, "c": 0.034}, "volume_above_measured_percent": 1.0, "vCPU_hours": 0.079, "longest_run": "Our DFT code, revPBE+D3 single point (24 atoms, 196 k-points): 14 s on 4 vCPUs (AMD EPYC)"}, {"method": "rVV10", "program": "VASP 6.6.1", "values": {"volume": 14.77, "a": 5.857, "c": 11.935}, "minus_measured": {"volume": 0.48, "a": 0.068, "c": 0.115}, "volume_above_measured_percent": 3.4}, {"method": "vdW-DF-cx", "program": "VASP 6.6.1", "values": {"volume": 14.16, "a": 5.775, "c": 11.767}, "minus_measured": {"volume": -0.13, "a": -0.014, "c": -0.053}, "volume_above_measured_percent": -0.9}, {"method": "vdW-DF2", "program": "VASP 6.6.1", "values": {"volume": 15.45, "a": 5.941, "c": 12.133}, "minus_measured": {"volume": 1.16, "a": 0.152, "c": 0.313}, "volume_above_measured_percent": 8.1}, {"method": "vdW-DF3-opt2", "program": "VASP 6.6.1", "values": {"volume": 14.3, "a": 5.792, "c": 11.808}, "minus_measured": {"volume": 0.01, "a": 0.003, "c": -0.012}, "volume_above_measured_percent": 0.0}], "meta-GGAs": [{"method": "MS2", "program": "VASP 6.6.1", "values": {"volume": 14.27, "a": 5.783, "c": 11.827}, "minus_measured": {"volume": -0.02, "a": -0.006, "c": 0.007}, "volume_above_measured_percent": -0.2}, {"method": "revTPSS", "program": "VASP 6.6.1", "values": {"volume": 14.34, "a": 5.797, "c": 11.828}, "minus_measured": {"volume": 0.05, "a": 0.008, "c": 0.008}, "volume_above_measured_percent": 0.3}, {"method": "r²SCAN", "program": "our DFT code", "values": {"volume": 14.38, "a": 5.8, "c": 11.849}, "minus_measured": {"volume": 0.09, "a": 0.011, "c": 0.029}, "volume_above_measured_percent": 0.6, "vCPU_hours": 0.36, "longest_run": "Our DFT code, r²SCAN single point (24 atoms, 36 k-points, spin-polarised): 33 s on 4 vCPUs (AMD EPYC)"}, {"method": "r²SCAN", "program": "VASP 6.6.1", "values": {"volume": 14.39, "a": 5.8, "c": 11.854}, "minus_measured": {"volume": 0.1, "a": 0.011, "c": 0.034}, "volume_above_measured_percent": 0.7}, {"method": "r²SCAN", "program": "ABINIT 10.8.3", "values": {"volume": 14.49, "a": 5.812, "c": 11.887}, "minus_measured": {"volume": 0.2, "a": 0.023, "c": 0.067}, "volume_above_measured_percent": 1.4}, {"method": "r²SCAN+D3", "program": "our DFT code", "values": {"volume": 14.24, "a": 5.783, "c": 11.798}, "minus_measured": {"volume": -0.05, "a": -0.006, "c": -0.022}, "volume_above_measured_percent": -0.4, "vCPU_hours": 0.1, "longest_run": "Our DFT code, r²SCAN+D3 single point (24 atoms, 36 k-points, spin-polarised): 14 s on 4 vCPUs (AMD EPYC)"}, {"method": "r²SCAN+D4", "program": "our DFT code", "values": {"volume": 14.29, "a": 5.789, "c": 11.819}, "minus_measured": {"volume": 0.0, "a": 0.0, "c": -0.001}, "volume_above_measured_percent": 0.0, "vCPU_hours": 0.14, "longest_run": "Our DFT code, r²SCAN+D4 single point (24 atoms, 36 k-points, spin-polarised): 33 s on 4 vCPUs (Intel Xeon)"}, {"method": "r²SCAN+rVV10", "program": "our DFT code", "values": {"volume": 14.2, "a": 5.78, "c": 11.781}, "minus_measured": {"volume": -0.09, "a": -0.009, "c": -0.039}, "volume_above_measured_percent": -0.6, "vCPU_hours": 0.11, "longest_run": "Our DFT code, r²SCAN+rVV10 single point (24 atoms, 36 k-points, spin-polarised): 13 s on 4 vCPUs (AMD EPYC)"}, {"method": "SCAN", "program": "VASP 6.6.1", "values": {"volume": 14.28, "a": 5.787, "c": 11.821}, "minus_measured": {"volume": -0.01, "a": -0.002, "c": 0.001}, "volume_above_measured_percent": -0.1}], "hybrid functionals": [{"method": "B3LYP", "program": "our DFT code", "values": {"volume": 14.84, "a": 5.853, "c": 12.004}, "minus_measured": {"volume": 0.55, "a": 0.064, "c": 0.184}, "volume_above_measured_percent": 3.8, "vCPU_hours": 0.38, "longest_run": "Our DFT code, B3LYP relaxation (24 atoms, 9 k-points, 7 steps): 29 s on 16 vCPUs (AMD EPYC)"}, {"method": "HSE06", "program": "our DFT code", "values": {"volume": 14.35, "a": 5.791, "c": 11.86}, "minus_measured": {"volume": 0.06, "a": 0.002, "c": 0.04}, "volume_above_measured_percent": 0.4, "vCPU_hours": 1.6, "longest_run": "Our DFT code, HSE06 single point (24 atoms, 18 k-points): 2.0 min on 16 vCPUs (AMD EPYC)"}, {"method": "HSE06", "program": "VASP 6.6.1", "values": {"volume": 14.32, "a": 5.785, "c": 11.854}, "minus_measured": {"volume": 0.03, "a": -0.004, "c": 0.034}, "volume_above_measured_percent": 0.2}, {"method": "HSE06+D3", "program": "our DFT code", "values": {"volume": 13.92, "a": 5.74, "c": 11.707}, "minus_measured": {"volume": -0.37, "a": -0.049, "c": -0.113}, "volume_above_measured_percent": -2.6, "vCPU_hours": 0.37, "longest_run": "Our DFT code, HSE06+D3 relaxation (24 atoms, 9 k-points, 9 steps): 27 s on 16 vCPUs (AMD EPYC)"}, {"method": "HSEsol", "program": "our DFT code", "values": {"volume": 13.95, "a": 5.74, "c": 11.73}, "minus_measured": {"volume": -0.34, "a": -0.049, "c": -0.09}, "volume_above_measured_percent": -2.4, "vCPU_hours": 0.98, "longest_run": "Our DFT code, HSEsol relaxation (24 atoms, 9 k-points, 8 steps): 2.5 min on 16 vCPUs (AMD EPYC)"}, {"method": "PBE0", "program": "our DFT code", "values": {"volume": 14.35, "a": 5.791, "c": 11.859}, "minus_measured": {"volume": 0.06, "a": 0.002, "c": 0.039}, "volume_above_measured_percent": 0.4, "vCPU_hours": 0.37, "longest_run": "Our DFT code, PBE0 relaxation (24 atoms, 9 k-points, 7 steps): 27 s on 16 vCPUs (AMD EPYC)"}, {"method": "r²SCAN0", "program": "our DFT code", "values": {"volume": 14.19, "a": 5.772, "c": 11.801}, "minus_measured": {"volume": -0.1, "a": -0.017, "c": -0.019}, "volume_above_measured_percent": -0.7, "vCPU_hours": 0.46, "longest_run": "Our DFT code, r²SCAN0 single point with band energies (24 atoms, 36 k-points, bands at 1 k-point): 43 s on 16 vCPUs (AMD EPYC)"}, {"method": "r²SCANh", "program": "our DFT code", "values": {"volume": 14.3, "a": 5.788, "c": 11.83}, "minus_measured": {"volume": 0.01, "a": -0.001, "c": 0.01}, "volume_above_measured_percent": 0.1, "vCPU_hours": 0.51, "longest_run": "Our DFT code, r²SCAN single point (24 atoms, 196 k-points): 60 s on 4 vCPUs (Intel Xeon Platinum 8488C)"}]}, "without_a_value": [{"methods": ["LAK in VASP"], "why": "It gave no result. The electrons did not reach self-consistency."}, {"methods": ["r²SCAN-L in VASP"], "why": "Our set-up doesn't run it."}, {"methods": ["OFR2 in VASP"], "why": "Our set-up doesn't run it."}]}